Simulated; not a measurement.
{"formula": "Co2TiGa", "space_group": "Fm-3m", "property": "cell", "units": {"volume": "Å³ per atom", "a": "Å"}, "notes": ["The measured volume is a single paper's, mostly at room temperature, and other papers' can differ from it by 1 or 2%.", "A calculated cell leaves out zero-point and thermal expansion, unless its method names them.", "The starting structure is a measured one from the Crystallography Open Database, with 4 atoms in the primitive cell.", "Each ground state has the lowest of a few collinear magnetic orders, which needn't be the real crystal's.", "A method without structure_from relaxed the crystal itself. Its time sums all of its runs on this crystal, with any search of magnetic orders. A method with structure_from starts from that ground state, whose runs its time leaves out, and so does one with relaxed_again_from, which then relaxes the crystal by its own method. Runs on elements and free atoms, which many crystals share, are mostly left out too. Machines differ, so like runs' times can differ severalfold. K-points are counted before symmetry."], "measured": [{"quantity": "volume", "value": 12.5, "conditions": "at an unlisted temperature", "source": "Ooiwa, Journal of the Physical Society of Japan 54, 1581, 1985; COD 1525031"}, {"quantity": "a", "value": 5.848, "conditions": "at an unlisted temperature", "source": "Ooiwa, Journal of the Physical Society of Japan 54, 1581, 1985; COD 1525031"}], "calculated": {"learned potentials": [{"method": "MACE-MPA-0 (a learned potential that was trained on PBE), at its own relaxed structure and not DFT's", "program": "UPET 0.3.1; MACE 0.3.16; ASE 3.30", "calculation": "a look by learned potentials", "values": {"volume": 12.34}, "minus_measured": {"volume": -0.16}, "vCPU_hours": 0.31, "longest_run": "The learned potentials MACE-MPA-0, PET-MAD, PET-OMat and PET-OMATPES, relaxation in each (2 atoms): 41 s on 4 vCPUs (AMD EPYC)", "time_is_shared_with": ["PET-OMATPES", "PET-OMat"]}, {"method": "PET-OMat (a learned potential that was trained on PBE), at its own relaxed structure and not DFT's", "program": "UPET 0.3.1; MACE 0.3.16; ASE 3.30", "calculation": "a look by learned potentials", "values": {"volume": 12.35}, "minus_measured": {"volume": -0.15}, "vCPU_hours": 0.31, "longest_run": "The learned potentials MACE-MPA-0, PET-MAD, PET-OMat and PET-OMATPES, relaxation in each (2 atoms): 41 s on 4 vCPUs (AMD EPYC)", "time_is_shared_with": ["PET-OMATPES", "MACE-MPA-0"]}, {"method": "PET-OMATPES (a learned potential that was trained on r²SCAN), at its own relaxed structure and not DFT's", "program": "UPET 0.3.1; MACE 0.3.16; ASE 3.30", "calculation": "a look by learned potentials", "values": {"volume": 12.15}, "minus_measured": {"volume": -0.35}, "vCPU_hours": 0.31, "longest_run": "The learned potentials MACE-MPA-0, PET-MAD, PET-OMat and PET-OMATPES, relaxation in each (2 atoms): 41 s on 4 vCPUs (AMD EPYC)", "time_is_shared_with": ["PET-OMat", "MACE-MPA-0"]}], "the local density approximation": [{"method": "LDA", "program": "our DFT code", "values": {"volume": 11.5, "a": 5.688}, "minus_measured": {"volume": -1.0, "a": -0.16}, "volume_above_measured_percent": -8.0, "magnetic_order": "ferromagnetic, undecided", "vCPU_hours": 0.62, "longest_run": "Our DFT code, LDA single point (8 atoms, 432 k-points, spin-polarised, light settings): 55 s on 4 vCPUs (Intel Xeon)"}], "GGAs": [{"method": "AM05", "program": "VASP 6.6.1", "values": {"volume": 11.86, "a": 5.747}, "minus_measured": {"volume": -0.64, "a": -0.101}, "volume_above_measured_percent": -5.1, "magnetic_order": "ferromagnetic"}, {"method": "BLYP", "program": "our DFT code", "values": {"volume": 12.91, "a": 5.912}, "minus_measured": {"volume": 0.41, "a": 0.064}, "volume_above_measured_percent": 3.3, "magnetic_order": "ferromagnetic", "vCPU_hours": 1.0, "longest_run": "Our DFT code, BLYP single point (8 atoms, 2,048 k-points, spin-polarised): 66 s on 4 vCPUs (Intel Xeon)"}, {"method": "PBE", "program": "VASP 6.6.1", "values": {"volume": 12.41, "a": 5.835}, "minus_measured": {"volume": -0.09, "a": -0.013}, "volume_above_measured_percent": -0.7, "magnetic_order": "ferromagnetic"}, {"method": "PBE", "program": "our DFT code", "values": {"volume": 12.41, "a": 5.834}, "minus_measured": {"volume": -0.09, "a": -0.014}, "volume_above_measured_percent": -0.7, "magnetic_order": "ferromagnetic", "vCPU_hours": 0.77, "longest_run": "Our DFT code, PBE single point (8 atoms, 2,048 k-points, spin-polarised): 77 s on 4 vCPUs (Intel Xeon)"}, {"method": "PBEsol", "program": "our DFT code", "values": {"volume": 11.9, "a": 5.753}, "minus_measured": {"volume": -0.6, "a": -0.095}, "volume_above_measured_percent": -4.8, "magnetic_order": "ferromagnetic", "vCPU_hours": 0.57, "longest_run": "Our DFT code, PBEsol single point (16 atoms, 216 k-points, spin-polarised, light settings): 96 s on 4 vCPUs (Intel Xeon)"}, {"method": "PBEsol", "program": "VASP 6.6.1", "values": {"volume": 11.91, "a": 5.754}, "minus_measured": {"volume": -0.59, "a": -0.094}, "volume_above_measured_percent": -4.7, "magnetic_order": "ferromagnetic"}, {"method": "revPBE", "program": "our DFT code", "values": {"volume": 12.64, "a": 5.87}, "minus_measured": {"volume": 0.14, "a": 0.022}, "volume_above_measured_percent": 1.1, "magnetic_order": "ferromagnetic", "vCPU_hours": 1.2, "longest_run": "Our DFT code, revPBE relaxation (16 atoms, 1,024 k-points, spin-polarised, 4 steps): 81 s on 16 vCPUs (Intel Xeon)"}, {"method": "RPBE", "program": "our DFT code", "values": {"volume": 12.73, "a": 5.884}, "minus_measured": {"volume": 0.23, "a": 0.036}, "volume_above_measured_percent": 1.9, "magnetic_order": "ferromagnetic", "vCPU_hours": 0.49, "longest_run": "Our DFT code, RPBE single point (8 atoms, 2,048 k-points, spin-polarised): 66 s on 4 vCPUs (Intel Xeon)"}], "GGAs with dispersion forces": [{"method": "BEEF-vdW", "program": "VASP 6.6.1", "values": {"volume": 12.55, "a": 5.855}, "minus_measured": {"volume": 0.05, "a": 0.007}, "volume_above_measured_percent": 0.4, "magnetic_order": "ferromagnetic, undecided"}, {"method": "optB86b-vdW", "program": "VASP 6.6.1", "values": {"volume": 12.12, "a": 5.789}, "minus_measured": {"volume": -0.38, "a": -0.059}, "volume_above_measured_percent": -3.0, "magnetic_order": "ferromagnetic"}, {"method": "optB88-vdW", "program": "VASP 6.6.1", "values": {"volume": 12.32, "a": 5.82}, "minus_measured": {"volume": -0.18, "a": -0.028}, "volume_above_measured_percent": -1.5, "magnetic_order": "ferromagnetic"}, {"method": "PBE+D3", "program": "our DFT code", "values": {"volume": 11.97, "a": 5.765}, "minus_measured": {"volume": -0.53, "a": -0.083}, "volume_above_measured_percent": -4.2, "magnetic_order": "ferromagnetic", "vCPU_hours": 0.86, "longest_run": "Our DFT code, PBE+D3 single point (8 atoms, 2,048 k-points, spin-polarised): 72 s on 4 vCPUs (Intel Xeon)"}, {"method": "rev-vdW-DF2", "program": "VASP 6.6.1", "values": {"volume": 12.16, "a": 5.795}, "minus_measured": {"volume": -0.34, "a": -0.053}, "volume_above_measured_percent": -2.7, "magnetic_order": "ferromagnetic"}, {"method": "revPBE+D3", "program": "our DFT code", "values": {"volume": 11.8, "a": 5.737}, "minus_measured": {"volume": -0.7, "a": -0.111}, "volume_above_measured_percent": -5.6, "magnetic_order": "ferromagnetic", "vCPU_hours": 0.75, "longest_run": "Our DFT code, revPBE+D3 relaxation (16 atoms, 1,024 k-points, spin-polarised, 5 steps): 43 s on 16 vCPUs (AMD EPYC)"}, {"method": "rVV10", "program": "VASP 6.6.1", "values": {"volume": 12.56, "a": 5.858}, "minus_measured": {"volume": 0.06, "a": 0.01}, "volume_above_measured_percent": 0.5, "magnetic_order": "ferromagnetic"}, {"method": "vdW-DF-cx", "program": "VASP 6.6.1", "values": {"volume": 11.98, "a": 5.765}, "minus_measured": {"volume": -0.52, "a": -0.083}, "volume_above_measured_percent": -4.2, "magnetic_order": "ferromagnetic"}, {"method": "vdW-DF2", "program": "VASP 6.6.1", "values": {"volume": 13.22, "a": 5.958}, "minus_measured": {"volume": 0.72, "a": 0.11}, "volume_above_measured_percent": 5.7, "magnetic_order": "ferromagnetic"}, {"method": "vdW-DF3-opt2", "program": "VASP 6.6.1", "values": {"volume": 12.12, "a": 5.788}, "minus_measured": {"volume": -0.38, "a": -0.06}, "volume_above_measured_percent": -3.1, "magnetic_order": "ferromagnetic"}], "meta-GGAs": [{"method": "LAK", "program": "VASP 6.6.1", "values": {"volume": 13.06, "a": 5.935}, "minus_measured": {"volume": 0.56, "a": 0.087}, "volume_above_measured_percent": 4.5, "magnetic_order": "antiferromagnetic"}, {"method": "MS2", "program": "VASP 6.6.1", "notes": ["In our tests on magnetic metals, MS2's runs in VASP on one structure settled in states up to 0.17 eV per atom apart."], "values": {"volume": 12.29, "a": 5.815}, "minus_measured": {"volume": -0.21, "a": -0.033}, "volume_above_measured_percent": -1.7, "magnetic_order": "antiferromagnetic"}, {"method": "r²SCAN", "program": "our DFT code", "values": {"volume": 12.3, "a": 5.817}, "minus_measured": {"volume": -0.2, "a": -0.031}, "volume_above_measured_percent": -1.6, "magnetic_order": "antiferromagnetic", "vCPU_hours": 0.47, "longest_run": "Our DFT code, r²SCAN single point (8 atoms, 864 k-points, spin-polarised): 60 s on 4 vCPUs (Intel Xeon)"}, {"method": "r²SCAN", "program": "VASP 6.6.1", "values": {"volume": 12.29, "a": 5.816}, "minus_measured": {"volume": -0.21, "a": -0.032}, "volume_above_measured_percent": -1.6, "magnetic_order": "antiferromagnetic"}, {"method": "r²SCAN", "program": "ABINIT 10.8.3", "values": {"volume": 12.36, "a": 5.827}, "minus_measured": {"volume": -0.14, "a": -0.021}, "volume_above_measured_percent": -1.1, "magnetic_order": "antiferromagnetic"}, {"method": "r²SCAN+D3", "program": "our DFT code", "values": {"volume": 12.09, "a": 5.784}, "minus_measured": {"volume": -0.41, "a": -0.064}, "volume_above_measured_percent": -3.3, "magnetic_order": "antiferromagnetic", "vCPU_hours": 0.45, "longest_run": "Our DFT code, r²SCAN+D3 single point with band energies (8 atoms, 864 k-points, bands at 207 k-points, spin-polarised): 42 s on 16 vCPUs (Intel Xeon)"}, {"method": "r²SCAN+D4", "program": "our DFT code", "values": {"volume": 12.19, "a": 5.8}, "minus_measured": {"volume": -0.31, "a": -0.048}, "volume_above_measured_percent": -2.5, "magnetic_order": "antiferromagnetic", "vCPU_hours": 0.42, "longest_run": "Our DFT code, r²SCAN+D4 single point (4 atoms, 9×9×9 k-mesh, spin-polarised, light settings): 62 s on 4 vCPUs (Intel Xeon)"}, {"method": "r²SCAN+rVV10", "program": "our DFT code", "values": {"volume": 12.19, "a": 5.799}, "minus_measured": {"volume": -0.31, "a": -0.049}, "volume_above_measured_percent": -2.5, "magnetic_order": "antiferromagnetic", "vCPU_hours": 0.35, "longest_run": "Our DFT code, r²SCAN+rVV10 single point (8 atoms, 432 k-points, spin-polarised, light settings): 25 s on 4 vCPUs (Intel Xeon)"}], "hybrid functionals": [{"method": "B3LYP", "program": "our DFT code", "values": {"volume": 13.0, "a": 5.925}, "minus_measured": {"volume": 0.5, "a": 0.077}, "volume_above_measured_percent": 4.0, "magnetic_order": "antiferromagnetic", "vCPU_hours": 6.2, "longest_run": "Our DFT code, B3LYP relaxation (8 atoms, 216 k-points, spin-polarised, 5 steps): 9.2 min on 16 vCPUs (AMD EPYC)"}, {"method": "HSE06", "program": "our DFT code", "values": {"volume": 12.74, "a": 5.885}, "minus_measured": {"volume": 0.24, "a": 0.037}, "volume_above_measured_percent": 1.9, "magnetic_order": "antiferromagnetic", "vCPU_hours": 8.2, "longest_run": "Our DFT code, HSE06 relaxation (8 atoms, 216 k-points, spin-polarised, 5 steps): 21 min on 16 vCPUs (Intel Xeon)"}, {"method": "HSE06+D3", "program": "our DFT code", "values": {"volume": 12.08, "a": 5.782}, "minus_measured": {"volume": -0.42, "a": -0.066}, "volume_above_measured_percent": -3.4, "magnetic_order": "antiferromagnetic", "vCPU_hours": 4.1, "longest_run": "Our DFT code, HSE06+D3 relaxation (8 atoms, 216 k-points, spin-polarised, 4 steps): 4.0 min on 16 vCPUs (AMD EPYC)"}, {"method": "HSEsol", "program": "our DFT code", "values": {"volume": 12.25, "a": 5.809}, "minus_measured": {"volume": -0.25, "a": -0.039}, "volume_above_measured_percent": -2.0, "magnetic_order": "antiferromagnetic", "vCPU_hours": 6.7, "longest_run": "Our DFT code, HSEsol relaxation (8 atoms, 216 k-points, spin-polarised, 4 steps): 13 min on 16 vCPUs (AMD EPYC)"}, {"method": "PBE0", "program": "our DFT code", "values": {"volume": 12.71, "a": 5.88}, "minus_measured": {"volume": 0.21, "a": 0.032}, "volume_above_measured_percent": 1.7, "magnetic_order": "antiferromagnetic", "vCPU_hours": 11, "longest_run": "Our DFT code, PBE0 relaxation (8 atoms, 216 k-points, spin-polarised, 5 steps): 23 min on 16 vCPUs (Intel Xeon)"}, {"method": "r²SCAN0", "program": "our DFT code", "values": {"volume": 12.78, "a": 5.891}, "minus_measured": {"volume": 0.28, "a": 0.043}, "volume_above_measured_percent": 2.2, "magnetic_order": "antiferromagnetic", "vCPU_hours": 10, "longest_run": "Our DFT code, r²SCAN0 single point (8 atoms, 216 k-points, spin-polarised): 8.5 min on 16 vCPUs (Intel Xeon)"}, {"method": "r²SCANh", "program": "our DFT code", "values": {"volume": 12.48, "a": 5.846}, "minus_measured": {"volume": -0.02, "a": -0.002}, "volume_above_measured_percent": -0.1, "magnetic_order": "antiferromagnetic", "vCPU_hours": 4.4, "longest_run": "Our DFT code, r²SCANh relaxation (8 atoms, 216 k-points, spin-polarised, 4 steps): 5.1 min on 16 vCPUs (AMD EPYC)"}]}, "without_a_value": [{"methods": ["SCAN in VASP"], "why": "Our set-up doesn't run it."}, {"methods": ["PBE+U in our DFT code"], "why": "Our set-up doesn't run it: PBE+U's Hubbard U and elements' energies were fitted to oxides, and don't hold in an alloy."}, {"methods": ["revTPSS in VASP", "OFR2 in VASP"], "why": "It gave no result. The electrons settled in another state when the bands were calculated."}, {"methods": ["r²SCAN-L in VASP"], "why": "It gave no result. The electrons did not reach self-consistency."}]}